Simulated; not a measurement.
{"formula": "SiSe2", "space_group": "Ibam", "property": "cell", "units": {"volume": "Å³ per atom", "a": "Å", "b": "Å", "c": "Å"}, "notes": ["The measured volume is a single paper's, mostly at room temperature, and other papers' can differ from it by 1 or 2%.", "A calculated cell leaves out zero-point and thermal expansion, unless its method names them.", "The starting structure is a measured one from the Crystallography Open Database, with 6 atoms in the primitive cell.", "A method without structure_from relaxed the crystal itself. Its time sums all of its runs on this crystal, with any search of magnetic orders. A method with structure_from starts from that ground state, whose runs its time leaves out, and so does one with relaxed_again_from, which then relaxes the crystal by its own method. Runs on elements and free atoms, which many crystals share, are mostly left out too. Machines differ, so like runs' times can differ severalfold. K-points are counted before symmetry."], "caution": "Some of these results are doubtful; see the notes after them.", "measured": [{"quantity": "volume", "value": 28.28, "conditions": "at an unlisted temperature", "source": "Peters and Krebs, Acta Crystallographica B 38, 1270, 1982; COD 2107125"}, {"quantity": "a", "value": 5.998, "conditions": "at an unlisted temperature", "source": "Peters and Krebs, Acta Crystallographica B 38, 1270, 1982; COD 2107125"}, {"quantity": "b", "value": 9.669, "conditions": "at an unlisted temperature", "source": "Peters and Krebs, Acta Crystallographica B 38, 1270, 1982; COD 2107125"}, {"quantity": "c", "value": 5.851, "conditions": "at an unlisted temperature", "source": "Peters and Krebs, Acta Crystallographica B 38, 1270, 1982; COD 2107125"}], "calculated": {"the local density approximation": [{"method": "LDA", "program": "our DFT code", "values": {"volume": 25.95, "a": 6.079, "b": 8.821, "c": 5.807}, "minus_measured": {"volume": -2.33, "a": 0.081, "b": -0.848, "c": -0.044}, "volume_above_measured_percent": -8.2, "vCPU_hours": 0.066, "longest_run": "Our DFT code, LDA relaxation (6 atoms, 245 k-points, 6 steps): 18 s on 4 vCPUs (Intel Xeon)"}], "GGAs": [{"method": "AM05", "program": "VASP 6.6.1", "caution": "Some of these results are doubtful; see the notes after them.", "values": {"volume": 111.69}, "minus_measured": {"volume": 83.41}, "volume_above_measured_percent": 295.0}, {"method": "BLYP", "program": "our DFT code", "caution": "Some of these results are doubtful; see the notes after them.", "values": {"volume": 105.47}, "minus_measured": {"volume": 77.19}, "volume_above_measured_percent": 273.0, "vCPU_hours": 0.13, "longest_run": "Our DFT code, BLYP relaxation (6 atoms, 48 k-points, 30 steps): 69 s on 4 vCPUs (AMD EPYC)"}, {"method": "PBE", "program": "VASP 6.6.1", "caution": "Some of these results are doubtful; see the notes after them.", "values": {"volume": 36.95, "a": 6.645, "b": 11.245, "c": 5.934}, "minus_measured": {"volume": 8.67, "a": 0.647, "b": 1.576, "c": 0.083}, "volume_above_measured_percent": 30.7}, {"method": "PBE", "program": "our DFT code", "caution": "Some of these results are doubtful; see the notes after them.", "values": {"volume": 36.88, "a": 6.624, "b": 11.261, "c": 5.933}, "minus_measured": {"volume": 8.6, "a": 0.626, "b": 1.592, "c": 0.082}, "volume_above_measured_percent": 30.4, "vCPU_hours": 0.06, "longest_run": "Our DFT code, PBE relaxation (6 atoms, 48 k-points, 10 steps): 14 s on 4 vCPUs (AMD EPYC)"}, {"method": "PBEsol", "program": "our DFT code", "values": {"volume": 28.6, "a": 6.301, "b": 9.301, "c": 5.856}, "minus_measured": {"volume": 0.32, "a": 0.303, "b": -0.368, "c": 0.005}, "volume_above_measured_percent": 1.1, "vCPU_hours": 0.054, "longest_run": "Our DFT code, PBEsol relaxation (6 atoms, 240 k-points, 6 steps): 16 s on 4 vCPUs (Intel Xeon)"}, {"method": "PBEsol", "program": "VASP 6.6.1", "values": {"volume": 28.62, "a": 6.311, "b": 9.287, "c": 5.86}, "minus_measured": {"volume": 0.34, "a": 0.313, "b": -0.382, "c": 0.009}, "volume_above_measured_percent": 1.2}, {"method": "revPBE", "program": "our DFT code", "caution": "Some of these results are doubtful; see the notes after them.", "values": {"volume": 57.51, "a": 8.15, "b": 14.186, "c": 5.969}, "minus_measured": {"volume": 29.23, "a": 2.152, "b": 4.517, "c": 0.118}, "volume_above_measured_percent": 103.4, "vCPU_hours": 0.078, "longest_run": "Our DFT code, revPBE relaxation (6 atoms, 48 k-points, 15 steps): 26 s on 4 vCPUs (Intel Xeon)"}, {"method": "RPBE", "program": "our DFT code", "caution": "Some of these results are doubtful; see the notes after them.", "values": {"volume": 47.98, "a": 7.404, "b": 13.01, "c": 5.978}, "minus_measured": {"volume": 19.7, "a": 1.406, "b": 3.341, "c": 0.127}, "volume_above_measured_percent": 69.7, "vCPU_hours": 0.062, "longest_run": "Our DFT code, RPBE relaxation (6 atoms, 48 k-points, 11 steps): 18 s on 4 vCPUs (Intel Xeon)"}], "GGAs with dispersion forces": [{"method": "BEEF-vdW", "program": "VASP 6.6.1", "values": {"volume": 33.08, "a": 6.137, "b": 10.909, "c": 5.928}, "minus_measured": {"volume": 4.8, "a": 0.139, "b": 1.24, "c": 0.077}, "volume_above_measured_percent": 17.0}, {"method": "optB86b-vdW", "program": "VASP 6.6.1", "values": {"volume": 27.71, "a": 5.969, "b": 9.457, "c": 5.891}, "minus_measured": {"volume": -0.57, "a": -0.029, "b": -0.212, "c": 0.04}, "volume_above_measured_percent": -2.0}, {"method": "optB88-vdW", "program": "VASP 6.6.1", "values": {"volume": 28.3, "a": 5.96, "b": 9.606, "c": 5.931}, "minus_measured": {"volume": 0.02, "a": -0.038, "b": -0.063, "c": 0.08}, "volume_above_measured_percent": 0.1}, {"method": "PBE+D3", "program": "our DFT code", "values": {"volume": 27.03, "a": 5.859, "b": 9.484, "c": 5.838}, "minus_measured": {"volume": -1.25, "a": -0.139, "b": -0.185, "c": -0.013}, "volume_above_measured_percent": -4.4, "vCPU_hours": 0.062, "longest_run": "Our DFT code, PBE+D3 relaxation (6 atoms, 245 k-points, 7 steps): 19 s on 4 vCPUs (Intel Xeon)"}, {"method": "rev-vdW-DF2", "program": "VASP 6.6.1", "values": {"volume": 27.76, "a": 5.986, "b": 9.437, "c": 5.898}, "minus_measured": {"volume": -0.52, "a": -0.012, "b": -0.232, "c": 0.047}, "volume_above_measured_percent": -1.8}, {"method": "revPBE+D3", "program": "our DFT code", "values": {"volume": 25.46, "a": 5.699, "b": 9.26, "c": 5.79}, "minus_measured": {"volume": -2.82, "a": -0.299, "b": -0.409, "c": -0.061}, "volume_above_measured_percent": -10.0, "vCPU_hours": 0.068, "longest_run": "Our DFT code, revPBE+D3 relaxation (6 atoms, 245 k-points, 7 steps): 20 s on 4 vCPUs (Intel Xeon)"}, {"method": "rVV10", "program": "VASP 6.6.1", "values": {"volume": 28.22, "a": 5.942, "b": 9.583, "c": 5.948}, "minus_measured": {"volume": -0.06, "a": -0.056, "b": -0.086, "c": 0.097}, "volume_above_measured_percent": -0.2}, {"method": "vdW-DF-cx", "program": "VASP 6.6.1", "values": {"volume": 27.27, "a": 6.016, "b": 9.262, "c": 5.872}, "minus_measured": {"volume": -1.01, "a": 0.018, "b": -0.407, "c": 0.021}, "volume_above_measured_percent": -3.6}, {"method": "vdW-DF2", "program": "VASP 6.6.1", "values": {"volume": 31.33, "a": 6.066, "b": 10.181, "c": 6.088}, "minus_measured": {"volume": 3.05, "a": 0.068, "b": 0.512, "c": 0.237}, "volume_above_measured_percent": 10.8}, {"method": "vdW-DF3-opt2", "program": "VASP 6.6.1", "values": {"volume": 27.25, "a": 5.976, "b": 9.293, "c": 5.888}, "minus_measured": {"volume": -1.03, "a": -0.022, "b": -0.376, "c": 0.037}, "volume_above_measured_percent": -3.6}], "meta-GGAs": [{"method": "LAK", "program": "VASP 6.6.1", "values": {"volume": 30.02, "a": 6.058, "b": 10.068, "c": 5.907}, "minus_measured": {"volume": 1.74, "a": 0.06, "b": 0.399, "c": 0.056}, "volume_above_measured_percent": 6.2}, {"method": "MS2", "program": "VASP 6.6.1", "values": {"volume": 32.08, "a": 6.567, "b": 9.877, "c": 5.936}, "minus_measured": {"volume": 3.8, "a": 0.569, "b": 0.208, "c": 0.085}, "volume_above_measured_percent": 13.5}, {"method": "OFR2", "program": "VASP 6.6.1", "values": {"volume": 28.43, "a": 6.187, "b": 9.396, "c": 5.869}, "minus_measured": {"volume": 0.15, "a": 0.189, "b": -0.273, "c": 0.018}, "volume_above_measured_percent": 0.5}, {"method": "revTPSS", "program": "VASP 6.6.1", "caution": "Some of these results are doubtful; see the notes after them.", "values": {"volume": 45.78, "a": 7.274, "b": 12.823, "c": 5.889}, "minus_measured": {"volume": 17.5, "a": 1.276, "b": 3.154, "c": 0.038}, "volume_above_measured_percent": 61.9}, {"method": "r²SCAN", "program": "our DFT code", "values": {"volume": 30.58, "a": 6.237, "b": 10.008, "c": 5.878}, "minus_measured": {"volume": 2.3, "a": 0.239, "b": 0.339, "c": 0.027}, "volume_above_measured_percent": 8.1, "vCPU_hours": 0.054, "longest_run": "Our DFT code, r²SCAN relaxation (6 atoms, 48 k-points, 7 steps): 11 s on 4 vCPUs (Intel Xeon)"}, {"method": "r²SCAN", "program": "VASP 6.6.1", "values": {"volume": 30.57, "a": 6.247, "b": 9.992, "c": 5.876}, "minus_measured": {"volume": 2.29, "a": 0.249, "b": 0.323, "c": 0.025}, "volume_above_measured_percent": 8.1}, {"method": "r²SCAN", "program": "ABINIT 10.8.3", "values": {"volume": 30.54, "a": 6.269, "b": 9.951, "c": 5.875}, "minus_measured": {"volume": 2.26, "a": 0.271, "b": 0.282, "c": 0.024}, "volume_above_measured_percent": 8.0}, {"method": "r²SCAN+D3", "program": "our DFT code", "values": {"volume": 28.02, "a": 5.944, "b": 9.687, "c": 5.84}, "minus_measured": {"volume": -0.26, "a": -0.054, "b": 0.018, "c": -0.011}, "volume_above_measured_percent": -0.9, "vCPU_hours": 0.057, "longest_run": "Our DFT code, r²SCAN+D3 relaxation (6 atoms, 245 k-points, 6 steps): 18 s on 4 vCPUs (Intel Xeon)"}, {"method": "r²SCAN+D4", "program": "our DFT code", "values": {"volume": 28.44, "a": 5.986, "b": 9.749, "c": 5.848}, "minus_measured": {"volume": 0.16, "a": -0.012, "b": 0.08, "c": -0.003}, "volume_above_measured_percent": 0.6, "vCPU_hours": 0.07, "longest_run": "Our DFT code, r²SCAN+D4 relaxation (6 atoms, 245 k-points, 6 steps): 26 s on 4 vCPUs (Intel Xeon Platinum 8259CL)"}, {"method": "r²SCAN+rVV10", "program": "our DFT code", "values": {"volume": 27.98, "a": 5.999, "b": 9.57, "c": 5.849}, "minus_measured": {"volume": -0.3, "a": 0.001, "b": -0.099, "c": -0.002}, "volume_above_measured_percent": -1.0, "vCPU_hours": 0.048, "longest_run": "Our DFT code, r²SCAN+rVV10 relaxation (6 atoms, 245 k-points, 6 steps): 12 s on 4 vCPUs (Intel Xeon 6975P-C)"}, {"method": "r²SCAN-L", "program": "VASP 6.6.1", "values": {"volume": 30.16, "a": 6.241, "b": 9.829, "c": 5.899}, "minus_measured": {"volume": 1.88, "a": 0.243, "b": 0.16, "c": 0.048}, "volume_above_measured_percent": 6.7}, {"method": "SCAN", "program": "VASP 6.6.1", "values": {"volume": 29.83, "a": 6.231, "b": 9.775, "c": 5.876}, "minus_measured": {"volume": 1.55, "a": 0.233, "b": 0.106, "c": 0.025}, "volume_above_measured_percent": 5.5}], "hybrid functionals": [{"method": "B3LYP", "program": "our DFT code", "caution": "Some of these results are doubtful; see the notes after them.", "values": {"volume": 88.69}, "minus_measured": {"volume": 60.41}, "volume_above_measured_percent": 213.6, "vCPU_hours": 1.5, "longest_run": "Our DFT code, B3LYP relaxation (6 atoms, 32 k-points, 21 steps): 3.6 min on 16 vCPUs (Intel Xeon)"}, {"method": "HSE06", "program": "our DFT code", "caution": "Some of these results are doubtful; see the notes after them.", "values": {"volume": 35.55, "a": 6.517, "b": 11.108, "c": 5.892}, "minus_measured": {"volume": 7.27, "a": 0.519, "b": 1.439, "c": 0.041}, "volume_above_measured_percent": 25.7, "vCPU_hours": 0.4, "longest_run": "Our DFT code, HSE06 relaxation (6 atoms, 32 k-points, 10 steps): 44 s on 16 vCPUs (Intel Xeon)"}, {"method": "HSE06", "program": "VASP 6.6.1", "caution": "Some of these results are doubtful; see the notes after them.", "values": {"volume": 37.01, "a": 6.637, "b": 11.359, "c": 5.89}, "minus_measured": {"volume": 8.73, "a": 0.639, "b": 1.69, "c": 0.039}, "volume_above_measured_percent": 30.9}, {"method": "HSE06+D3", "program": "our DFT code", "values": {"volume": 26.26, "a": 5.712, "b": 9.527, "c": 5.791}, "minus_measured": {"volume": -2.02, "a": -0.286, "b": -0.142, "c": -0.06}, "volume_above_measured_percent": -7.1, "vCPU_hours": 0.23, "longest_run": "Our DFT code, HSE06+D3 relaxation (6 atoms, 32 k-points, 8 steps): 29 s on 16 vCPUs (Intel Xeon)"}, {"method": "HSEsol", "program": "our DFT code", "values": {"volume": 29.54, "a": 6.268, "b": 9.677, "c": 5.845}, "minus_measured": {"volume": 1.26, "a": 0.27, "b": 0.008, "c": -0.006}, "volume_above_measured_percent": 4.5, "vCPU_hours": 1.1, "longest_run": "Our DFT code, HSEsol relaxation (6 atoms, 32 k-points, 9 steps): 3.6 min on 16 vCPUs (AMD EPYC)"}, {"method": "PBE0", "program": "our DFT code", "caution": "Some of these results are doubtful; see the notes after them.", "values": {"volume": 35.72, "a": 6.523, "b": 11.157, "c": 5.889}, "minus_measured": {"volume": 7.44, "a": 0.525, "b": 1.488, "c": 0.038}, "volume_above_measured_percent": 26.3, "vCPU_hours": 0.35, "longest_run": "Our DFT code, PBE0 relaxation (6 atoms, 32 k-points, 10 steps): 30 s on 16 vCPUs (AMD EPYC)"}, {"method": "r²SCAN0", "program": "our DFT code", "values": {"volume": 30.61, "a": 6.19, "b": 10.142, "c": 5.852}, "minus_measured": {"volume": 2.33, "a": 0.192, "b": 0.473, "c": 0.001}, "volume_above_measured_percent": 8.3, "vCPU_hours": 0.38, "longest_run": "Our DFT code, r²SCAN0 relaxation (6 atoms, 32 k-points, 7 steps): 48 s on 16 vCPUs (Intel Xeon)"}, {"method": "r²SCANh", "program": "our DFT code", "values": {"volume": 30.61, "a": 6.223, "b": 10.059, "c": 5.867}, "minus_measured": {"volume": 2.33, "a": 0.225, "b": 0.39, "c": 0.016}, "volume_above_measured_percent": 8.2, "vCPU_hours": 0.17, "longest_run": "Our DFT code, r²SCANh relaxation (6 atoms, 32 k-points, 6 steps): 16 s on 16 vCPUs (AMD EPYC)"}]}, "notes_on_the_results": {"notes_on_several_methods": [{"methods": ["AM05", "BLYP", "revPBE", "RPBE", "revTPSS", "B3LYP"], "note": "Its relaxation moved far from the starting structure, so its bonding may differ from the real crystal's."}, {"methods": ["AM05", "BLYP", "PBE", "revPBE", "RPBE", "revTPSS", "B3LYP", "HSE06", "PBE0"], "note": "Its layers, chains or molecules are all but unbound in this functional, so its volume probably depends on where the relaxation stopped."}]}}